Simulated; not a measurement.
{"formula": "CdF2", "space_group": "Fm-3m", "property": "optical phonons", "units": {"highest phonon at Γ without LO–TO splitting": "cm⁻¹"}, "notes": ["A measured frequency includes anharmonicity, which a harmonic one leaves out, and a mode that the measurement doesn't see can lie higher.", "The starting structure is a measured one from the Crystallography Open Database, with 3 atoms in the primitive cell.", "A method without structure_from relaxed the crystal itself. Its time sums all of its runs on this crystal, with any search of magnetic orders. A method with structure_from starts from that ground state, whose runs its time leaves out, and so does one with relaxed_again_from, which then relaxes the crystal by its own method. Runs on elements and free atoms, which many crystals share, are mostly left out too. Machines differ, so like runs' times can differ severalfold. K-points are counted before symmetry."], "measured": [{"quantity": "highest zone-centre phonon that isn't an LO mode", "value": 315, "conditions": "by Raman scattering, on a crystal", "source": "Krishnamurthy and Soots, Canadian Journal of Physics, 1970"}], "calculated": {"learned potentials": [{"method": "PET-MAD, harmonic, on a structure that the potential relaxed and DFT didn't", "program": "the learned potential PET-MAD", "relaxed_again_from": "r²SCAN", "calculation": "harmonic phonons in a learned potential", "values": {"highest phonon at Γ without LO–TO splitting": 310}, "minus_measured": {"highest phonon at Γ without LO–TO splitting": -5}, "vCPU_hours": 0.037, "longest_run": "phonopy, phonon spectrum and thermal properties from given force constants (3 atoms): 1 s on 4 vCPUs (Intel Xeon)"}, {"method": "PET-OMAD, harmonic, on a structure that the potential relaxed and DFT didn't", "program": "the learned potential PET-OMAD", "relaxed_again_from": "r²SCAN", "calculation": "harmonic phonons in a learned potential", "values": {"highest phonon at Γ without LO–TO splitting": 301}, "minus_measured": {"highest phonon at Γ without LO–TO splitting": -14}, "vCPU_hours": 0.027, "longest_run": "phonopy, phonon spectrum and thermal properties from given force constants (3 atoms): 2 s on 4 vCPUs (Intel Xeon)"}, {"method": "PET-OMat, harmonic, on a structure that the potential relaxed and DFT didn't", "program": "the learned potential PET-OMat", "relaxed_again_from": "r²SCAN", "calculation": "harmonic phonons in a learned potential", "values": {"highest phonon at Γ without LO–TO splitting": 285}, "minus_measured": {"highest phonon at Γ without LO–TO splitting": -30}, "vCPU_hours": 0.026, "longest_run": "phonopy, phonon spectrum and thermal properties from given force constants (3 atoms): 1 s on 4 vCPUs (Intel Xeon)"}], "the local density approximation": [{"method": "LDA", "program": "our DFT code", "structure_from": "LDA", "calculation": "lattice dynamics at Γ", "values": {"highest phonon at Γ without LO–TO splitting": 319}, "minus_measured": {"highest phonon at Γ without LO–TO splitting": 4}, "vCPU_hours": 0.0033, "longest_run": "Our DFT code, LDA DFPT Γ-point phonons with their ground state (3 atoms, 6×6×6 k-mesh): 3 s on 4 vCPUs (Intel Xeon)"}], "GGAs": [{"method": "AM05", "program": "VASP 6.6.1", "structure_from": "AM05", "calculation": "lattice dynamics at Γ", "values": {"highest phonon at Γ without LO–TO splitting": 294}, "minus_measured": {"highest phonon at Γ without LO–TO splitting": -21}}, {"method": "BLYP", "program": "our DFT code", "structure_from": "BLYP", "calculation": "lattice dynamics at Γ", "values": {"highest phonon at Γ without LO–TO splitting": 279}, "minus_measured": {"highest phonon at Γ without LO–TO splitting": -36}, "vCPU_hours": 0.0033, "longest_run": "Our DFT code, BLYP DFPT Γ-point phonons with their ground state (3 atoms, 6×6×6 k-mesh): 3 s on 4 vCPUs (Intel Xeon)"}, {"method": "PBE", "program": "our DFT code", "structure_from": "PBE", "calculation": "lattice dynamics at Γ", "values": {"highest phonon at Γ without LO–TO splitting": 285}, "minus_measured": {"highest phonon at Γ without LO–TO splitting": -30}, "vCPU_hours": 0.0067, "longest_run": "Our DFT code, PBE DFPT Γ-point phonons with their ground state (3 atoms, 6×6×6 k-mesh): 6 s on 4 vCPUs (Intel Xeon)"}, {"method": "PBEsol", "program": "our DFT code", "structure_from": "PBEsol", "calculation": "lattice dynamics at Γ", "values": {"highest phonon at Γ without LO–TO splitting": 301}, "minus_measured": {"highest phonon at Γ without LO–TO splitting": -14}, "vCPU_hours": 0.0022, "longest_run": "Our DFT code, PBEsol DFPT Γ-point phonons with their ground state (3 atoms, 6×6×6 k-mesh): 2 s on 4 vCPUs (Intel Xeon)"}, {"method": "revPBE", "program": "our DFT code", "structure_from": "revPBE", "calculation": "lattice dynamics at Γ", "values": {"highest phonon at Γ without LO–TO splitting": 272}, "minus_measured": {"highest phonon at Γ without LO–TO splitting": -43}, "vCPU_hours": 0.0033, "longest_run": "Our DFT code, revPBE DFPT Γ-point phonons with their ground state (3 atoms, 6×6×6 k-mesh): 3 s on 4 vCPUs (Intel Xeon)"}, {"method": "RPBE", "program": "our DFT code", "structure_from": "RPBE", "calculation": "lattice dynamics at Γ", "values": {"highest phonon at Γ without LO–TO splitting": 268}, "minus_measured": {"highest phonon at Γ without LO–TO splitting": -47}, "vCPU_hours": 0.0022, "longest_run": "Our DFT code, RPBE DFPT Γ-point phonons with their ground state (3 atoms, 6×6×6 k-mesh): 2 s on 4 vCPUs (Intel Xeon)"}], "GGAs with dispersion forces": [{"method": "BEEF-vdW", "program": "VASP 6.6.1", "structure_from": "BEEF-vdW", "calculation": "lattice dynamics at Γ", "values": {"highest phonon at Γ without LO–TO splitting": 283}, "minus_measured": {"highest phonon at Γ without LO–TO splitting": -32}}, {"method": "optB86b-vdW", "program": "VASP 6.6.1", "structure_from": "optB86b-vdW", "calculation": "lattice dynamics at Γ", "values": {"highest phonon at Γ without LO–TO splitting": 302}, "minus_measured": {"highest phonon at Γ without LO–TO splitting": -13}}, {"method": "optB88-vdW", "program": "VASP 6.6.1", "structure_from": "optB88-vdW", "calculation": "lattice dynamics at Γ", "values": {"highest phonon at Γ without LO–TO splitting": 301}, "minus_measured": {"highest phonon at Γ without LO–TO splitting": -14}}, {"method": "PBE+D3", "program": "our DFT code", "structure_from": "PBE+D3", "calculation": "lattice dynamics at Γ", "values": {"highest phonon at Γ without LO–TO splitting": 296}, "minus_measured": {"highest phonon at Γ without LO–TO splitting": -19}, "vCPU_hours": 0.0033, "longest_run": "Our DFT code, PBE+D3 DFPT Γ-point phonons with their ground state (3 atoms, 6×6×6 k-mesh): 3 s on 4 vCPUs (Intel Xeon)"}, {"method": "rev-vdW-DF2", "program": "VASP 6.6.1", "structure_from": "rev-vdW-DF2", "calculation": "lattice dynamics at Γ", "values": {"highest phonon at Γ without LO–TO splitting": 300}, "minus_measured": {"highest phonon at Γ without LO–TO splitting": -15}}, {"method": "revPBE+D3", "program": "our DFT code", "structure_from": "revPBE+D3", "calculation": "lattice dynamics at Γ", "values": {"highest phonon at Γ without LO–TO splitting": 292}, "minus_measured": {"highest phonon at Γ without LO–TO splitting": -23}, "vCPU_hours": 0.012, "longest_run": "Our DFT code, revPBE+D3 DFPT Γ-point phonons with their ground state (3 atoms, 6×6×6 k-mesh): 11 s on 4 vCPUs (Intel Xeon)"}, {"method": "rVV10", "program": "VASP 6.6.1", "structure_from": "rVV10", "calculation": "lattice dynamics at Γ", "values": {"highest phonon at Γ without LO–TO splitting": 300}, "minus_measured": {"highest phonon at Γ without LO–TO splitting": -15}}, {"method": "vdW-DF-cx", "program": "VASP 6.6.1", "structure_from": "vdW-DF-cx", "calculation": "lattice dynamics at Γ", "values": {"highest phonon at Γ without LO–TO splitting": 304}, "minus_measured": {"highest phonon at Γ without LO–TO splitting": -11}}, {"method": "vdW-DF2", "program": "VASP 6.6.1", "structure_from": "vdW-DF2", "calculation": "lattice dynamics at Γ", "values": {"highest phonon at Γ without LO–TO splitting": 286}, "minus_measured": {"highest phonon at Γ without LO–TO splitting": -29}}, {"method": "vdW-DF3-opt2", "program": "VASP 6.6.1", "structure_from": "vdW-DF3-opt2", "calculation": "lattice dynamics at Γ", "values": {"highest phonon at Γ without LO–TO splitting": 303}, "minus_measured": {"highest phonon at Γ without LO–TO splitting": -12}}], "meta-GGAs": [{"method": "LAK", "program": "VASP 6.6.1", "structure_from": "LAK", "calculation": "lattice dynamics at Γ", "values": {"highest phonon at Γ without LO–TO splitting": 313}, "minus_measured": {"highest phonon at Γ without LO–TO splitting": -2}}, {"method": "MS2", "program": "VASP 6.6.1", "structure_from": "MS2", "calculation": "lattice dynamics at Γ", "values": {"highest phonon at Γ without LO–TO splitting": 307}, "minus_measured": {"highest phonon at Γ without LO–TO splitting": -8}}, {"method": "OFR2", "program": "VASP 6.6.1", "structure_from": "OFR2", "calculation": "lattice dynamics at Γ", "values": {"highest phonon at Γ without LO–TO splitting": 307}, "minus_measured": {"highest phonon at Γ without LO–TO splitting": -8}}, {"method": "revTPSS", "program": "VASP 6.6.1", "structure_from": "revTPSS", "calculation": "lattice dynamics at Γ", "values": {"highest phonon at Γ without LO–TO splitting": 299}, "minus_measured": {"highest phonon at Γ without LO–TO splitting": -16}}, {"method": "r²SCAN", "program": "our DFT code", "structure_from": "r²SCAN", "calculation": "lattice dynamics at Γ", "values": {"highest phonon at Γ without LO–TO splitting": 313}, "minus_measured": {"highest phonon at Γ without LO–TO splitting": -2}, "vCPU_hours": 0.02, "longest_run": "Our DFT code, r²SCAN DFPT Γ-point phonons with their ground state (3 atoms, 6×6×6 k-mesh): 18 s on 4 vCPUs (Intel Xeon)"}, {"method": "r²SCAN+D3", "program": "our DFT code", "structure_from": "r²SCAN+D3", "calculation": "lattice dynamics at Γ", "values": {"highest phonon at Γ without LO–TO splitting": 318}, "minus_measured": {"highest phonon at Γ without LO–TO splitting": 3}, "vCPU_hours": 0.01, "longest_run": "Our DFT code, r²SCAN+D3 DFPT Γ-point phonons with their ground state (3 atoms, 6×6×6 k-mesh): 9 s on 4 vCPUs (Intel Xeon)"}, {"method": "r²SCAN+D4", "program": "our DFT code", "structure_from": "r²SCAN+D4", "calculation": "lattice dynamics at Γ", "values": {"highest phonon at Γ without LO–TO splitting": 317}, "minus_measured": {"highest phonon at Γ without LO–TO splitting": 2}, "vCPU_hours": 0.02, "longest_run": "Our DFT code, r²SCAN+D4 finite-difference Γ-point phonons with their ground state (3 atoms, 6×6×6 k-mesh): 18 s on 4 vCPUs (Intel Xeon)"}, {"method": "r²SCAN+rVV10", "program": "our DFT code", "structure_from": "r²SCAN+rVV10", "calculation": "lattice dynamics at Γ", "values": {"highest phonon at Γ without LO–TO splitting": 320}, "minus_measured": {"highest phonon at Γ without LO–TO splitting": 5}, "vCPU_hours": 0.014, "longest_run": "Our DFT code, r²SCAN+rVV10 finite-difference Γ-point phonons with their ground state (3 atoms, 6×6×6 k-mesh): 13 s on 4 vCPUs (Intel Xeon)"}, {"method": "r²SCAN-L", "program": "VASP 6.6.1", "structure_from": "r²SCAN-L", "calculation": "lattice dynamics at Γ", "values": {"highest phonon at Γ without LO–TO splitting": 302}, "minus_measured": {"highest phonon at Γ without LO–TO splitting": -13}}, {"method": "SCAN", "program": "VASP 6.6.1", "structure_from": "SCAN", "calculation": "lattice dynamics at Γ", "values": {"highest phonon at Γ without LO–TO splitting": 304}, "minus_measured": {"highest phonon at Γ without LO–TO splitting": -11}}], "hybrid functionals": [{"method": "B3LYP", "program": "our DFT code", "structure_from": "B3LYP", "calculation": "lattice dynamics at Γ", "values": {"highest phonon at Γ without LO–TO splitting": 295}, "minus_measured": {"highest phonon at Γ without LO–TO splitting": -20}, "vCPU_hours": 0.12, "longest_run": "Our DFT code, B3LYP DFPT Γ-point phonons with their ground state (3 atoms, 6×6×6 k-mesh): 28 s on 16 vCPUs (Intel Xeon)"}, {"method": "HSE06", "program": "our DFT code", "structure_from": "HSE06", "calculation": "lattice dynamics at Γ", "values": {"highest phonon at Γ without LO–TO splitting": 300}, "minus_measured": {"highest phonon at Γ without LO–TO splitting": -15}, "vCPU_hours": 0.23, "longest_run": "Our DFT code, HSE06 DFPT Γ-point phonons with their ground state (3 atoms, 6×6×6 k-mesh): 51 s on 16 vCPUs (Intel Xeon)"}, {"method": "HSE06+D3", "program": "our DFT code", "structure_from": "HSE06+D3", "calculation": "lattice dynamics at Γ", "values": {"highest phonon at Γ without LO–TO splitting": 312}, "minus_measured": {"highest phonon at Γ without LO–TO splitting": -3}, "vCPU_hours": 0.56, "longest_run": "Our DFT code, HSE06+D3 DFPT Γ-point phonons with their ground state (3 atoms, 6×6×6 k-mesh): 2.1 min on 16 vCPUs (Intel Xeon)"}, {"method": "HSEsol", "program": "our DFT code", "structure_from": "HSEsol", "calculation": "lattice dynamics at Γ", "values": {"highest phonon at Γ without LO–TO splitting": 314}, "minus_measured": {"highest phonon at Γ without LO–TO splitting": -1}, "vCPU_hours": 0.19, "longest_run": "Our DFT code, HSEsol DFPT Γ-point phonons with their ground state (3 atoms, 6×6×6 k-mesh): 43 s on 16 vCPUs (Intel Xeon)"}, {"method": "PBE0", "program": "our DFT code", "structure_from": "PBE0", "calculation": "lattice dynamics at Γ", "values": {"highest phonon at Γ without LO–TO splitting": 302}, "minus_measured": {"highest phonon at Γ without LO–TO splitting": -13}, "vCPU_hours": 0.56, "longest_run": "Our DFT code, PBE0 DFPT Γ-point phonons with their ground state (3 atoms, 6×6×6 k-mesh): 2.1 min on 16 vCPUs (Intel Xeon)"}, {"method": "r²SCAN0", "program": "our DFT code", "structure_from": "r²SCAN0", "calculation": "lattice dynamics at Γ", "values": {"highest phonon at Γ without LO–TO splitting": 320}, "minus_measured": {"highest phonon at Γ without LO–TO splitting": 5}, "vCPU_hours": 0.098, "longest_run": "Our DFT code, r²SCAN0 DFPT Γ-point phonons with their ground state (3 atoms, 6×6×6 k-mesh): 22 s on 16 vCPUs (Intel Xeon)"}, {"method": "r²SCANh", "program": "our DFT code", "structure_from": "r²SCANh", "calculation": "lattice dynamics at Γ", "values": {"highest phonon at Γ without LO–TO splitting": 316}, "minus_measured": {"highest phonon at Γ without LO–TO splitting": 1}, "vCPU_hours": 0.21, "longest_run": "Our DFT code, r²SCANh DFPT Γ-point phonons with their ground state (3 atoms, 6×6×6 k-mesh): 47 s on 16 vCPUs (Intel Xeon)"}]}}